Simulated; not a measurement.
{"formula": "NiB", "space_group": "Cmcm", "property": "cell", "units": {"volume": "Å³ per atom", "a": "Å", "b": "Å", "c": "Å"}, "notes": ["The measured volume is a single paper's, mostly at room temperature, and other papers' can differ from it by 1 or 2%.", "A calculated cell leaves out zero-point and thermal expansion, unless its method names them.", "The starting structure is a measured one from the Crystallography Open Database, with 4 atoms in the primitive cell.", "A method without structure_from relaxed the crystal itself. Its time sums all of its runs on this crystal, with any search of magnetic orders. A method with structure_from starts from that ground state, whose runs its time leaves out, and so does one with relaxed_again_from, which then relaxes the crystal by its own method. Runs on elements and free atoms, which many crystals share, are mostly left out too. Machines differ, so like runs' times can differ severalfold. K-points are counted before symmetry."], "measured": [{"quantity": "volume", "value": 8.02, "conditions": "at an unlisted temperature", "source": "Wyckoff, Crystal Structures, volume 1, 1963; COD 9008947"}, {"quantity": "a", "value": 2.925, "conditions": "at an unlisted temperature", "source": "Wyckoff, Crystal Structures, volume 1, 1963; COD 9008947"}, {"quantity": "b", "value": 7.396, "conditions": "at an unlisted temperature", "source": "Wyckoff, Crystal Structures, volume 1, 1963; COD 9008947"}, {"quantity": "c", "value": 2.966, "conditions": "at an unlisted temperature", "source": "Wyckoff, Crystal Structures, volume 1, 1963; COD 9008947"}], "calculated": {"learned potentials": [{"method": "MACE-MPA-0 (a learned potential that was trained on PBE), at its own relaxed structure and not DFT's", "program": "UPET 0.3.1; MACE 0.3.16; ASE 3.30", "calculation": "a look by learned potentials", "values": {"volume": 7.94}, "minus_measured": {"volume": -0.08}, "vCPU_hours": 0.23, "longest_run": "The learned potentials MACE-MPA-0, PET-MAD, PET-OMat and PET-OMATPES, relaxation in each (28 atoms): 34 s on 4 vCPUs (AMD EPYC)", "time_is_shared_with": ["PET-OMATPES", "PET-OMat"]}, {"method": "PET-OMat (a learned potential that was trained on PBE), at its own relaxed structure and not DFT's", "program": "UPET 0.3.1; MACE 0.3.16; ASE 3.30", "calculation": "a look by learned potentials", "values": {"volume": 8.02}, "minus_measured": {"volume": 0.0}, "vCPU_hours": 0.23, "longest_run": "The learned potentials MACE-MPA-0, PET-MAD, PET-OMat and PET-OMATPES, relaxation in each (28 atoms): 34 s on 4 vCPUs (AMD EPYC)", "time_is_shared_with": ["PET-OMATPES", "MACE-MPA-0"]}, {"method": "PET-OMATPES (a learned potential that was trained on r²SCAN), at its own relaxed structure and not DFT's", "program": "UPET 0.3.1; MACE 0.3.16; ASE 3.30", "calculation": "a look by learned potentials", "values": {"volume": 7.9}, "minus_measured": {"volume": -0.12}, "vCPU_hours": 0.23, "longest_run": "The learned potentials MACE-MPA-0, PET-MAD, PET-OMat and PET-OMATPES, relaxation in each (28 atoms): 34 s on 4 vCPUs (AMD EPYC)", "time_is_shared_with": ["PET-OMat", "MACE-MPA-0"]}], "the local density approximation": [{"method": "LDA", "program": "our DFT code", "values": {"volume": 7.63, "a": 2.863, "b": 7.237, "c": 2.946}, "minus_measured": {"volume": -0.39, "a": -0.062, "b": -0.159, "c": -0.02}, "volume_above_measured_percent": -4.9, "vCPU_hours": 0.16, "longest_run": "Our DFT code, LDA relaxation (4 atoms, 1,200 k-points, 6 steps): 19 s on 4 vCPUs (AMD EPYC)"}], "GGAs": [{"method": "AM05", "program": "VASP 6.6.1", "values": {"volume": 7.81, "a": 2.873, "b": 7.315, "c": 2.971}, "minus_measured": {"volume": -0.21, "a": -0.052, "b": -0.081, "c": 0.005}, "volume_above_measured_percent": -2.7}, {"method": "BLYP", "program": "our DFT code", "values": {"volume": 8.46, "a": 3.05, "b": 7.386, "c": 3.003}, "minus_measured": {"volume": 0.44, "a": 0.125, "b": -0.01, "c": 0.037}, "volume_above_measured_percent": 5.4, "vCPU_hours": 0.11, "longest_run": "Our DFT code, BLYP relaxation (4 atoms, 1,200 k-points, 7 steps): 21 s on 4 vCPUs (AMD EPYC)"}, {"method": "PBE", "program": "VASP 6.6.1", "values": {"volume": 8.1, "a": 2.95, "b": 7.366, "c": 2.983}, "minus_measured": {"volume": 0.08, "a": 0.025, "b": -0.03, "c": 0.017}, "volume_above_measured_percent": 1.0}, {"method": "PBE", "program": "our DFT code", "values": {"volume": 8.09, "a": 2.947, "b": 7.363, "c": 2.983}, "minus_measured": {"volume": 0.07, "a": 0.022, "b": -0.033, "c": 0.017}, "volume_above_measured_percent": 0.9, "vCPU_hours": 0.12, "longest_run": "Our DFT code, PBE relaxation (4 atoms, 1,200 k-points, 8 steps): 21 s on 4 vCPUs (AMD EPYC)"}, {"method": "PBEsol", "program": "our DFT code", "values": {"volume": 7.84, "a": 2.89, "b": 7.307, "c": 2.97}, "minus_measured": {"volume": -0.18, "a": -0.035, "b": -0.089, "c": 0.004}, "volume_above_measured_percent": -2.3, "vCPU_hours": 0.11, "longest_run": "Our DFT code, PBEsol relaxation (4 atoms, 1,200 k-points, 8 steps): 21 s on 4 vCPUs (AMD EPYC)"}, {"method": "PBEsol", "program": "VASP 6.6.1", "values": {"volume": 7.85, "a": 2.892, "b": 7.311, "c": 2.971}, "minus_measured": {"volume": -0.17, "a": -0.033, "b": -0.085, "c": 0.005}, "volume_above_measured_percent": -2.1}, {"method": "revPBE", "program": "our DFT code", "values": {"volume": 8.22, "a": 2.966, "b": 7.399, "c": 2.996}, "minus_measured": {"volume": 0.2, "a": 0.041, "b": 0.003, "c": 0.03}, "volume_above_measured_percent": 2.5, "vCPU_hours": 0.13, "longest_run": "Our DFT code, revPBE relaxation (4 atoms, 1,200 k-points, 7 steps): 20 s on 4 vCPUs (AMD EPYC)"}, {"method": "RPBE", "program": "our DFT code", "values": {"volume": 8.26, "a": 2.974, "b": 7.412, "c": 3}, "minus_measured": {"volume": 0.24, "a": 0.049, "b": 0.016, "c": 0.034}, "volume_above_measured_percent": 3.0, "vCPU_hours": 0.13, "longest_run": "Our DFT code, RPBE relaxation (4 atoms, 1,200 k-points, 7 steps): 19 s on 4 vCPUs (AMD EPYC)"}], "GGAs with dispersion forces": [{"method": "BEEF-vdW", "program": "VASP 6.6.1", "values": {"volume": 8.18, "a": 2.966, "b": 7.399, "c": 2.983}, "minus_measured": {"volume": 0.16, "a": 0.041, "b": 0.003, "c": 0.017}, "volume_above_measured_percent": 2.0}, {"method": "optB86b-vdW", "program": "VASP 6.6.1", "values": {"volume": 8.02, "a": 2.938, "b": 7.34, "c": 2.976}, "minus_measured": {"volume": 0.0, "a": 0.013, "b": -0.056, "c": 0.01}, "volume_above_measured_percent": 0.0}, {"method": "optB88-vdW", "program": "VASP 6.6.1", "values": {"volume": 8.14, "a": 2.982, "b": 7.343, "c": 2.976}, "minus_measured": {"volume": 0.12, "a": 0.057, "b": -0.053, "c": 0.01}, "volume_above_measured_percent": 1.5}, {"method": "PBE+D3", "program": "our DFT code", "values": {"volume": 7.86, "a": 2.909, "b": 7.311, "c": 2.956}, "minus_measured": {"volume": -0.16, "a": -0.016, "b": -0.085, "c": -0.01}, "volume_above_measured_percent": -2.0, "vCPU_hours": 0.13, "longest_run": "Our DFT code, PBE+D3 relaxation (4 atoms, 1,200 k-points, 11 steps): 25 s on 4 vCPUs (AMD EPYC)"}, {"method": "rev-vdW-DF2", "program": "VASP 6.6.1", "values": {"volume": 8.02, "a": 2.941, "b": 7.338, "c": 2.975}, "minus_measured": {"volume": 0.0, "a": 0.016, "b": -0.058, "c": 0.009}, "volume_above_measured_percent": 0.0}, {"method": "revPBE+D3", "program": "our DFT code", "values": {"volume": 7.75, "a": 2.89, "b": 7.293, "c": 2.942}, "minus_measured": {"volume": -0.27, "a": -0.035, "b": -0.103, "c": -0.024}, "volume_above_measured_percent": -3.4, "vCPU_hours": 0.14, "longest_run": "Our DFT code, revPBE+D3 relaxation (4 atoms, 1,200 k-points, 8 steps): 19 s on 4 vCPUs (AMD EPYC)"}, {"method": "rVV10", "program": "VASP 6.6.1", "values": {"volume": 8.19, "a": 2.972, "b": 7.383, "c": 2.985}, "minus_measured": {"volume": 0.17, "a": 0.047, "b": -0.013, "c": 0.019}, "volume_above_measured_percent": 2.1}, {"method": "vdW-DF-cx", "program": "VASP 6.6.1", "values": {"volume": 7.95, "a": 2.912, "b": 7.334, "c": 2.978}, "minus_measured": {"volume": -0.07, "a": -0.013, "b": -0.062, "c": 0.012}, "volume_above_measured_percent": -0.9}, {"method": "vdW-DF2", "program": "VASP 6.6.1", "values": {"volume": 8.61, "a": 3.083, "b": 7.43, "c": 3.006}, "minus_measured": {"volume": 0.59, "a": 0.158, "b": 0.034, "c": 0.04}, "volume_above_measured_percent": 7.3}, {"method": "vdW-DF3-opt2", "program": "VASP 6.6.1", "values": {"volume": 8.0, "a": 2.936, "b": 7.332, "c": 2.972}, "minus_measured": {"volume": -0.02, "a": 0.011, "b": -0.064, "c": 0.006}, "volume_above_measured_percent": -0.3}], "meta-GGAs": [{"method": "LAK", "program": "VASP 6.6.1", "values": {"volume": 8.18, "a": 2.986, "b": 7.382, "c": 2.969}, "minus_measured": {"volume": 0.16, "a": 0.061, "b": -0.014, "c": 0.003}, "volume_above_measured_percent": 2.0}, {"method": "MS2", "program": "VASP 6.6.1", "values": {"volume": 7.88, "a": 2.934, "b": 7.318, "c": 2.937}, "minus_measured": {"volume": -0.14, "a": 0.009, "b": -0.078, "c": -0.029}, "volume_above_measured_percent": -1.8}, {"method": "revTPSS", "program": "VASP 6.6.1", "values": {"volume": 7.82, "a": 2.883, "b": 7.326, "c": 2.961}, "minus_measured": {"volume": -0.2, "a": -0.042, "b": -0.07, "c": -0.005}, "volume_above_measured_percent": -2.5}, {"method": "r²SCAN", "program": "our DFT code", "values": {"volume": 7.9, "a": 2.917, "b": 7.308, "c": 2.964}, "minus_measured": {"volume": -0.12, "a": -0.008, "b": -0.088, "c": -0.002}, "volume_above_measured_percent": -1.5, "vCPU_hours": 0.15, "longest_run": "Our DFT code, r²SCAN relaxation (4 atoms, 6,600 k-points, 9 steps): 82 s on 4 vCPUs (AMD EPYC 7R32)"}, {"method": "r²SCAN", "program": "VASP 6.6.1", "values": {"volume": 7.9, "a": 2.917, "b": 7.309, "c": 2.964}, "minus_measured": {"volume": -0.12, "a": -0.008, "b": -0.087, "c": -0.002}, "volume_above_measured_percent": -1.5}, {"method": "r²SCAN", "program": "ABINIT 10.8.3", "values": {"volume": 7.92, "a": 2.921, "b": 7.312, "c": 2.966}, "minus_measured": {"volume": -0.1, "a": -0.004, "b": -0.084, "c": 0.0}, "volume_above_measured_percent": -1.3}, {"method": "r²SCAN+D3", "program": "our DFT code", "values": {"volume": 7.79, "a": 2.899, "b": 7.285, "c": 2.952}, "minus_measured": {"volume": -0.23, "a": -0.026, "b": -0.111, "c": -0.014}, "volume_above_measured_percent": -2.8, "vCPU_hours": 0.23, "longest_run": "Our DFT code, r²SCAN+D3 relaxation (4 atoms, 6,600 k-points, 11 steps): 30 s on 16 vCPUs (Intel Xeon)"}, {"method": "r²SCAN+D4", "program": "our DFT code", "values": {"volume": 7.82, "a": 2.903, "b": 7.289, "c": 2.955}, "minus_measured": {"volume": -0.2, "a": -0.022, "b": -0.107, "c": -0.011}, "volume_above_measured_percent": -2.5, "vCPU_hours": 0.14, "longest_run": "Our DFT code, r²SCAN+D4 relaxation (4 atoms, 1,200 k-points, 7 steps): 26 s on 4 vCPUs (AMD EPYC)"}, {"method": "r²SCAN+rVV10", "program": "our DFT code", "values": {"volume": 7.85, "a": 2.907, "b": 7.299, "c": 2.96}, "minus_measured": {"volume": -0.17, "a": -0.018, "b": -0.097, "c": -0.006}, "volume_above_measured_percent": -2.1, "vCPU_hours": 0.15, "longest_run": "Our DFT code, r²SCAN+rVV10 relaxation (4 atoms, 1,200 k-points, 6 steps): 23 s on 4 vCPUs (AMD EPYC)"}, {"method": "r²SCAN-L", "program": "VASP 6.6.1", "values": {"volume": 8.05, "a": 2.96, "b": 7.33, "c": 2.967}, "minus_measured": {"volume": 0.03, "a": 0.035, "b": -0.066, "c": 0.001}, "volume_above_measured_percent": 0.3}], "hybrid functionals": [{"method": "B3LYP", "program": "our DFT code", "values": {"volume": 8.14, "a": 2.966, "b": 7.357, "c": 2.985}, "minus_measured": {"volume": 0.12, "a": 0.041, "b": -0.039, "c": 0.019}, "volume_above_measured_percent": 1.5, "vCPU_hours": 3.5, "longest_run": "Our DFT code, B3LYP relaxation (4 atoms, 972 k-points, 9 steps): 8.0 min on 16 vCPUs (Intel Xeon)"}, {"method": "HSE06", "program": "our DFT code", "values": {"volume": 7.83, "a": 2.871, "b": 7.355, "c": 2.967}, "minus_measured": {"volume": -0.19, "a": -0.054, "b": -0.041, "c": 0.001}, "volume_above_measured_percent": -2.4, "vCPU_hours": 2.3, "longest_run": "Our DFT code, HSE06 relaxation (4 atoms, 972 k-points, 7 steps): 4.9 min on 16 vCPUs (Intel Xeon)"}, {"method": "HSE06+D3", "program": "our DFT code", "values": {"volume": 7.58, "a": 2.83, "b": 7.296, "c": 2.937}, "minus_measured": {"volume": -0.44, "a": -0.095, "b": -0.1, "c": -0.029}, "volume_above_measured_percent": -5.5, "vCPU_hours": 15, "longest_run": "Our DFT code, HSE06+D3 relaxation (4 atoms, 972 k-points, 7 steps): 52 min on 16 vCPUs (AMD EPYC)"}, {"method": "HSEsol", "program": "our DFT code", "values": {"volume": 7.66, "a": 2.836, "b": 7.314, "c": 2.956}, "minus_measured": {"volume": -0.36, "a": -0.089, "b": -0.082, "c": -0.01}, "volume_above_measured_percent": -4.5, "vCPU_hours": 3.3, "longest_run": "Our DFT code, HSEsol relaxation (4 atoms, 972 k-points, 8 steps): 7.1 min on 16 vCPUs (AMD EPYC)"}, {"method": "PBE0", "program": "our DFT code", "values": {"volume": 7.83, "a": 2.874, "b": 7.334, "c": 2.97}, "minus_measured": {"volume": -0.19, "a": -0.051, "b": -0.062, "c": 0.004}, "volume_above_measured_percent": -2.4, "vCPU_hours": 2.8, "longest_run": "Our DFT code, PBE0 relaxation (4 atoms, 972 k-points, 6 steps): 5.5 min on 16 vCPUs (Intel Xeon)"}, {"method": "r²SCAN0", "program": "our DFT code", "values": {"volume": 7.71, "a": 2.855, "b": 7.292, "c": 2.963}, "minus_measured": {"volume": -0.31, "a": -0.07, "b": -0.104, "c": -0.003}, "volume_above_measured_percent": -3.9, "vCPU_hours": 3.2, "longest_run": "Our DFT code, r²SCAN0 relaxation (4 atoms, 972 k-points, 7 steps): 6.5 min on 16 vCPUs (Intel Xeon)"}, {"method": "r²SCANh", "program": "our DFT code", "values": {"volume": 7.81, "a": 2.909, "b": 7.288, "c": 2.949}, "minus_measured": {"volume": -0.21, "a": -0.016, "b": -0.108, "c": -0.017}, "volume_above_measured_percent": -2.6, "vCPU_hours": 1.7, "longest_run": "Our DFT code, r²SCANh relaxation (4 atoms, 972 k-points, 5 steps): 2.2 min on 16 vCPUs (AMD EPYC)"}]}, "without_a_value": [{"methods": ["PBE+U in our DFT code"], "why": "Our set-up doesn't run it: PBE+U's Hubbard U and elements' energies were fitted to oxides, and don't hold in an alloy."}, {"methods": ["SCAN in VASP"], "why": "Our set-up doesn't run it."}, {"methods": ["OFR2 in VASP"], "why": "Our set-up doesn't run it."}]}